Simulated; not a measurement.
{"formula": "LuFe2O4", "space_group": "R-3m", "property": "magnetic order and moments", "units": {"net spin moment": "μB per formula unit"}, "notes": ["A measured moment includes the orbital part, which a calculation without spin–orbit coupling leaves out.", "The starting structure is a calculated one from the Materials Project, with 7 atoms in the primitive cell.", "The ground states with a U are in r²SCAN+U (U = 2.5 eV on Fe) and PBE+U (U = 3.5 eV on Fe).", "Each ground state has the lowest of a few collinear magnetic orders, which needn't be the real crystal's.", "A method without structure_from relaxed the crystal itself. Its time sums all of its runs on this crystal, with any search of magnetic orders. A method with structure_from starts from that ground state, whose runs its time leaves out, and so does one with relaxed_again_from, which then relaxes the crystal by its own method. Runs on elements and free atoms, which many crystals share, are mostly left out too. Machines differ, so like runs' times can differ severalfold. K-points are counted before symmetry."], "notes_on_several_methods": [{"methods": ["LDA, of the spins alone", "AM05, of the spins alone", "BLYP, of the spins alone", "PBE, of the spins alone", "PBEsol, of the spins alone", "revPBE, of the spins alone", "RPBE, of the spins alone", "BEEF-vdW, of the spins alone", "optB86b-vdW, of the spins alone", "optB88-vdW, of the spins alone", "PBE+D3, of the spins alone", "rev-vdW-DF2, of the spins alone", "revPBE+D3, of the spins alone", "rVV10, of the spins alone", "vdW-DF-cx, of the spins alone", "vdW-DF2, of the spins alone", "vdW-DF3-opt2, of the spins alone", "r²SCAN+rVV10, of the spins alone", "r²SCAN, of the spins alone in VASP 6.6.1"], "note": "The ground state's runs didn't search the filling of the open d or f shell, so a state of lower energy, perhaps with a gap, may have been missed."}], "caution": "Some of these results are doubtful; see the notes after them.", "measured": [{"quantity": "net moment", "value": 2.9, "conditions": "a saturated moment, from the magnetisation", "source": "quoted by Gaw et al., arXiv:1406.7418, 2014"}], "calculated": {"the local density approximation": [{"method": "LDA, of the spins alone", "program": "our DFT code", "qualified_as": {"net spin moment": "in its own antiferromagnetic order"}, "values": {"net spin moment": 0.0}, "minus_measured": {"net spin moment": -2.9}, "magnetic_order": "antiferromagnetic", "vCPU_hours": 1.6, "longest_run": "Our DFT code, LDA relaxation (28 atoms, 144 k-points, spin-polarised, 2 steps): 29 s on 16 vCPUs (Intel Xeon)"}], "GGAs": [{"method": "AM05, of the spins alone", "program": "VASP 6.6.1", "qualified_as": {"net spin moment": "in its own antiferromagnetic order"}, "caution": "Some of these results are doubtful; see the notes after them.", "values": {"net spin moment": 0.0}, "minus_measured": {"net spin moment": -2.9}, "magnetic_order": "antiferromagnetic, undecided"}, {"method": "BLYP, of the spins alone", "program": "our DFT code", "qualified_as": {"net spin moment": "in its own antiferromagnetic order"}, "caution": "Some of these results are doubtful; see the notes after them.", "values": {"net spin moment": 0.0}, "minus_measured": {"net spin moment": -2.9}, "magnetic_order": "antiferromagnetic, undecided", "vCPU_hours": 0.79, "longest_run": "Our DFT code, BLYP single point with band energies (14 atoms, 576 k-points, bands at 351 k-points, spin-polarised): 27 s on 16 vCPUs (AMD EPYC)"}, {"method": "PBE, of the spins alone", "program": "our DFT code", "qualified_as": {"net spin moment": "in its own antiferromagnetic order"}, "values": {"net spin moment": 0.0}, "minus_measured": {"net spin moment": -2.9}, "magnetic_order": "antiferromagnetic", "vCPU_hours": 0.71, "longest_run": "Our DFT code, PBE relaxation (28 atoms, 60 k-points, spin-polarised, 6 steps): 24 s on 16 vCPUs (Intel Xeon)"}, {"method": "PBEsol, of the spins alone", "program": "our DFT code", "qualified_as": {"net spin moment": "in its own antiferromagnetic order"}, "caution": "Some of these results are doubtful; see the notes after them.", "values": {"net spin moment": 0.0}, "minus_measured": {"net spin moment": -2.9}, "magnetic_order": "antiferromagnetic, undecided", "vCPU_hours": 0.99, "longest_run": "Our DFT code, PBEsol single point with band energies (14 atoms, 784 k-points, bands at 362 k-points, spin-polarised): 36 s on 16 vCPUs (Intel Xeon)"}, {"method": "revPBE, of the spins alone", "program": "our DFT code", "qualified_as": {"net spin moment": "in its own antiferromagnetic order"}, "caution": "Some of these results are doubtful; see the notes after them.", "values": {"net spin moment": 0.0}, "minus_measured": {"net spin moment": -2.9}, "magnetic_order": "antiferromagnetic, undecided", "vCPU_hours": 0.69, "longest_run": "Our DFT code, revPBE single point with band energies (14 atoms, 576 k-points, bands at 351 k-points, spin-polarised): 22 s on 16 vCPUs (AMD EPYC)"}, {"method": "RPBE, of the spins alone", "program": "our DFT code", "qualified_as": {"net spin moment": "in its own antiferromagnetic order"}, "values": {"net spin moment": 0.0}, "minus_measured": {"net spin moment": -2.9}, "magnetic_order": "antiferromagnetic", "vCPU_hours": 0.78, "longest_run": "Our DFT code, RPBE single point (28 atoms, 288 k-points, spin-polarised): 30 s on 16 vCPUs (AMD EPYC)"}], "GGAs with dispersion forces": [{"method": "BEEF-vdW, of the spins alone", "program": "VASP 6.6.1", "qualified_as": {"net spin moment": "in its own antiferromagnetic order"}, "caution": "Some of these results are doubtful; see the notes after them.", "values": {"net spin moment": 0.0}, "minus_measured": {"net spin moment": -2.9}, "magnetic_order": "antiferromagnetic, undecided", "notes_on_the_results": {"notes": ["The order that is lowest in the list has no final run to set against this one, so the pattern of the opposed spins is in doubt."]}}, {"method": "optB86b-vdW, of the spins alone", "program": "VASP 6.6.1", "qualified_as": {"net spin moment": "in its own antiferromagnetic order"}, "caution": "Some of these results are doubtful; see the notes after them.", "values": {"net spin moment": 0.0}, "minus_measured": {"net spin moment": -2.9}, "magnetic_order": "antiferromagnetic, undecided"}, {"method": "optB88-vdW, of the spins alone", "program": "VASP 6.6.1", "qualified_as": {"net spin moment": "in its own antiferromagnetic order"}, "caution": "Some of these results are doubtful; see the notes after them.", "values": {"net spin moment": 0.0}, "minus_measured": {"net spin moment": -2.9}, "magnetic_order": "antiferromagnetic, undecided", "notes_on_the_results": {"notes": ["The order that is lowest in the list has no final run to set against this one, so the pattern of the opposed spins is in doubt."]}}, {"method": "PBE+D3, of the spins alone", "program": "our DFT code", "qualified_as": {"net spin moment": "in its own antiferromagnetic order"}, "caution": "Some of these results are doubtful; see the notes after them.", "values": {"net spin moment": 0.0}, "minus_measured": {"net spin moment": -2.9}, "magnetic_order": "antiferromagnetic, undecided", "vCPU_hours": 0.84, "longest_run": "Our DFT code, PBE+D3 single point with band energies (14 atoms, 784 k-points, bands at 362 k-points, spin-polarised): 39 s on 16 vCPUs (Intel Xeon)"}, {"method": "rev-vdW-DF2, of the spins alone", "program": "VASP 6.6.1", "qualified_as": {"net spin moment": "in its own antiferromagnetic order"}, "caution": "Some of these results are doubtful; see the notes after them.", "values": {"net spin moment": 0.0}, "minus_measured": {"net spin moment": -2.9}, "magnetic_order": "antiferromagnetic, undecided"}, {"method": "revPBE+D3, of the spins alone", "program": "our DFT code", "qualified_as": {"net spin moment": "in its own antiferromagnetic order"}, "caution": "Some of these results are doubtful; see the notes after them.", "values": {"net spin moment": 0.0}, "minus_measured": {"net spin moment": -2.9}, "magnetic_order": "antiferromagnetic, undecided", "vCPU_hours": 1.2, "longest_run": "Our DFT code, revPBE+D3 relaxation (28 atoms, 60 k-points, spin-polarised, 6 steps): 96 s on 16 vCPUs (AMD EPYC)"}, {"method": "rVV10, of the spins alone", "program": "VASP 6.6.1", "qualified_as": {"net spin moment": "in its own antiferromagnetic order"}, "values": {"net spin moment": 0.0}, "minus_measured": {"net spin moment": -2.9}, "magnetic_order": "antiferromagnetic"}, {"method": "vdW-DF-cx, of the spins alone", "program": "VASP 6.6.1", "qualified_as": {"net spin moment": "in its own antiferromagnetic order"}, "caution": "Some of these results are doubtful; see the notes after them.", "values": {"net spin moment": 0.0}, "minus_measured": {"net spin moment": -2.9}, "magnetic_order": "antiferromagnetic, undecided"}, {"method": "vdW-DF2, of the spins alone", "program": "VASP 6.6.1", "qualified_as": {"net spin moment": "in its own antiferromagnetic order"}, "caution": "Some of these results are doubtful; see the notes after them.", "values": {"net spin moment": 0.0}, "minus_measured": {"net spin moment": -2.9}, "magnetic_order": "antiferromagnetic, undecided"}, {"method": "vdW-DF3-opt2, of the spins alone", "program": "VASP 6.6.1", "qualified_as": {"net spin moment": "in its own antiferromagnetic order"}, "caution": "Some of these results are doubtful; see the notes after them.", "values": {"net spin moment": 0.0}, "minus_measured": {"net spin moment": -2.9}, "magnetic_order": "antiferromagnetic, undecided"}], "meta-GGAs": [{"method": "LAK, of the spins alone", "program": "VASP 6.6.1", "qualified_as": {"net spin moment": "in its own antiferromagnetic order"}, "caution": "Some of these results are doubtful; see the notes after them.", "values": {"net spin moment": 0.0}, "minus_measured": {"net spin moment": -2.9}, "magnetic_order": "antiferromagnetic, undecided"}, {"method": "MS2, of the spins alone", "program": "VASP 6.6.1", "qualified_as": {"net spin moment": "in its own antiferromagnetic order"}, "caution": "Some of these results are doubtful; see the notes after them.", "values": {"net spin moment": 0.0}, "minus_measured": {"net spin moment": -2.9}, "magnetic_order": "antiferromagnetic, undecided"}, {"method": "r²SCAN+D3, of the spins alone", "program": "our DFT code", "qualified_as": {"net spin moment": "in its own antiferromagnetic order"}, "caution": "Some of these results are doubtful; see the notes after them.", "values": {"net spin moment": 0.0}, "minus_measured": {"net spin moment": -2.9}, "magnetic_order": "antiferromagnetic, undecided", "vCPU_hours": 2.0, "longest_run": "Our DFT code, r²SCAN+D3 single point with band energies (28 atoms, 392 k-points, bands at 60 k-points, spin-polarised): 79 s on 16 vCPUs (AMD EPYC)"}, {"method": "r²SCAN+D4, of the spins alone", "program": "our DFT code", "qualified_as": {"net spin moment": "in its own antiferromagnetic order"}, "values": {"net spin moment": 0.0}, "minus_measured": {"net spin moment": -2.9}, "magnetic_order": "antiferromagnetic", "vCPU_hours": 1.7, "longest_run": "Our DFT code, r²SCAN+D4 single point with band energies (28 atoms, 392 k-points, bands at 150 k-points, spin-polarised): 69 s on 16 vCPUs (AMD EPYC)"}, {"method": "r²SCAN+rVV10, of the spins alone", "program": "our DFT code", "qualified_as": {"net spin moment": "in its own antiferromagnetic order"}, "notes": ["In our tests, without rVV10, r²SCAN made most magnetic metals' net moments too large, a few by over half. A weak moment can be several times too large, and even a large one may not be real."], "caution": "Some of these results are doubtful; see the notes after them.", "values": {"net spin moment": 0.0}, "minus_measured": {"net spin moment": -2.9}, "magnetic_order": "antiferromagnetic, undecided", "vCPU_hours": 1.3, "longest_run": "Our DFT code, r²SCAN+rVV10 single point (28 atoms, 392 k-points, spin-polarised): 49 s on 16 vCPUs (AMD EPYC)"}, {"method": "r²SCAN, of the spins alone", "program": "our DFT code", "qualified_as": {"net spin moment": "in its own antiferromagnetic order"}, "caution": "Some of these results are doubtful; see the notes after them.", "values": {"net spin moment": 0.0}, "minus_measured": {"net spin moment": -2.9}, "magnetic_order": "antiferromagnetic, undecided", "vCPU_hours": 1.9, "longest_run": "Our DFT code, r²SCAN single point with band energies (28 atoms, 392 k-points, bands at 150 k-points, spin-polarised): 68 s on 16 vCPUs (AMD EPYC)"}, {"method": "r²SCAN, of the spins alone", "program": "VASP 6.6.1", "qualified_as": {"net spin moment": "in its own antiferromagnetic order"}, "notes": ["In our tests r²SCAN made most magnetic metals' net moments too large, a few by over half. A weak moment can be several times too large, and even a large one may not be real."], "caution": "Some of these results are doubtful; see the notes after them.", "values": {"net spin moment": 0.0}, "minus_measured": {"net spin moment": -2.9}, "magnetic_order": "antiferromagnetic, undecided"}], "functionals with a Hubbard U": [{"method": "PBE+U, of the spins alone", "program": "our DFT code", "qualified_as": {"net spin moment": "in its own antiferromagnetic order"}, "values": {"net spin moment": 0.0}, "minus_measured": {"net spin moment": -2.9}, "magnetic_order": "antiferromagnetic", "vCPU_hours": 6.8, "longest_run": "Our DFT code, PBE+U relaxation (28 atoms, 120 k-points, spin-polarised, 16 steps): 4.9 min on 16 vCPUs (AMD EPYC)", "notes_on_the_results": {"notes": ["Its relaxed structure has space group P-1."]}}, {"method": "r²SCAN+U, of the spins alone", "program": "our DFT code", "qualified_as": {"net spin moment": "in its own antiferromagnetic order"}, "caution": "Some of these results are doubtful; see the notes after them.", "values": {"net spin moment": 0.0}, "minus_measured": {"net spin moment": -2.9}, "magnetic_order": "antiferromagnetic", "vCPU_hours": 10, "longest_run": "Our DFT code, r²SCAN+U relaxation (14 atoms, 240 k-points, spin-polarised, 10 steps): 7.7 min on 16 vCPUs (AMD EPYC)", "notes_on_the_results": {"notes": ["Its relaxed structure has space group P2_1/m, to within 0.1 Å.", "The order that is lowest in the list has no final run to set against this one, so the pattern of the opposed spins is in doubt."]}}], "hybrid functionals": [{"method": "B3LYP, of the spins alone", "program": "our DFT code", "qualified_as": {"net spin moment": "in its own antiferromagnetic order"}, "values": {"net spin moment": 0.0}, "minus_measured": {"net spin moment": -2.9}, "magnetic_order": "antiferromagnetic, undecided", "vCPU_hours": 13, "longest_run": "Our DFT code, B3LYP single point (28 atoms, 32 k-points, spin-polarised): 9.2 min on 32 vCPUs (Intel Xeon)"}, {"method": "HSE06+D3, of the spins alone", "program": "our DFT code", "qualified_as": {"net spin moment": "in its own antiferromagnetic order"}, "caution": "Some of these results are doubtful; see the notes after them.", "values": {"net spin moment": 0.0}, "minus_measured": {"net spin moment": -2.9}, "magnetic_order": "antiferromagnetic, undecided", "vCPU_hours": 209, "longest_run": "Our DFT code, HSE06+D3 relaxation, unfinished (7 atoms, 196 k-points, spin-polarised): 5.0 h on 16 vCPUs (AMD EPYC)", "notes_on_the_results": {"notes": ["Its relaxed structure has space group P2/m."]}}, {"method": "HSE06, of the spins alone", "program": "our DFT code", "qualified_as": {"net spin moment": "in its own antiferromagnetic order"}, "values": {"net spin moment": 0.0}, "minus_measured": {"net spin moment": -2.9}, "magnetic_order": "antiferromagnetic, undecided", "vCPU_hours": 11, "longest_run": "Our DFT code, HSE06 relaxation (7 atoms, 128 k-points, spin-polarised, 6 steps): 10 min on 16 vCPUs (AMD EPYC)"}, {"method": "HSEsol, of the spins alone", "program": "our DFT code", "qualified_as": {"net spin moment": "in its own antiferromagnetic order"}, "values": {"net spin moment": 0.0}, "minus_measured": {"net spin moment": -2.9}, "magnetic_order": "antiferromagnetic, undecided", "vCPU_hours": 44, "longest_run": "Our DFT code, HSEsol relaxation (28 atoms, 32 k-points, spin-polarised, 6 steps): 57 min on 32 vCPUs (Intel Xeon)"}, {"method": "PBE0, of the spins alone", "program": "our DFT code", "qualified_as": {"net spin moment": "in its own antiferromagnetic order"}, "values": {"net spin moment": 0.0}, "minus_measured": {"net spin moment": -2.9}, "magnetic_order": "antiferromagnetic, undecided", "vCPU_hours": 19, "longest_run": "Our DFT code, PBE0 single point (28 atoms, 32 k-points, spin-polarised): 20 min on 32 vCPUs (Intel Xeon)"}, {"method": "r²SCAN0, of the spins alone", "program": "our DFT code", "qualified_as": {"net spin moment": "in its own antiferromagnetic order"}, "values": {"net spin moment": 0.0}, "minus_measured": {"net spin moment": -2.9}, "magnetic_order": "antiferromagnetic, undecided", "vCPU_hours": 13, "longest_run": "Our DFT code, r²SCAN0 single point (28 atoms, 32 k-points, spin-polarised): 8.9 min on 32 vCPUs (AMD EPYC)", "notes_on_the_results": {"notes": ["Its relaxed structure has space group C2/m."]}}, {"method": "r²SCANh, of the spins alone", "program": "our DFT code", "qualified_as": {"net spin moment": "in its own antiferromagnetic order"}, "values": {"net spin moment": 0.0}, "minus_measured": {"net spin moment": -2.9}, "magnetic_order": "antiferromagnetic, undecided", "vCPU_hours": 12, "longest_run": "Our DFT code, r²SCANh relaxation (7 atoms, 128 k-points, spin-polarised, 6 steps): 12 min on 16 vCPUs (AMD EPYC)"}]}, "without_a_value": [{"methods": ["SCAN in VASP"], "why": "Our set-up doesn't run it."}, {"methods": ["revTPSS in VASP"], "why": "Our set-up doesn't run it."}, {"methods": ["OFR2 in VASP"], "why": "Our set-up doesn't run it."}], "notes_on_the_results": {"notes_on_several_methods": [{"methods": ["AM05, of the spins alone", "BLYP, of the spins alone", "PBEsol, of the spins alone", "revPBE, of the spins alone", "BEEF-vdW, of the spins alone", "optB86b-vdW, of the spins alone", "optB88-vdW, of the spins alone", "PBE+D3, of the spins alone", "rev-vdW-DF2, of the spins alone", "revPBE+D3, of the spins alone", "vdW-DF-cx, of the spins alone", "vdW-DF2, of the spins alone", "vdW-DF3-opt2, of the spins alone", "LAK, of the spins alone", "MS2, of the spins alone", "r²SCAN+D3, of the spins alone", "r²SCAN+rVV10, of the spins alone", "r²SCAN, of the spins alone"], "note": "This order drops a symmetry axis through the Fe ions, whose partly filled d level can then take a filling of its orbitals that parallel spins may have missed. So its difference from parallel spins may not be a coupling of the spins and isn't counted as one, and the order is in doubt."}, {"methods": ["PBE+D3, of the spins alone", "revPBE+D3, of the spins alone", "r²SCAN+D3, of the spins alone", "HSE06+D3, of the spins alone"], "note": "D3's coefficients change steeply with this crystal's size, which may have given it a false cell, energy, modulus or magnetic order."}, {"methods": ["MS2, of the spins alone", "B3LYP, of the spins alone", "HSE06, of the spins alone", "HSEsol, of the spins alone", "PBE0, of the spins alone", "r²SCANh, of the spins alone"], "note": "Its relaxed structure has space group C2/m, to within 0.1 Å."}]}}